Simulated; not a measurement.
{"formula": "LiF", "space_group": "Fm-3m", "property": "formation and cohesive energy", "units": {"formation energy": "eV per atom", "cohesive energy": "eV per atom"}, "notes": ["A measured enthalpy of formation is usually for about 298 K, and from the elements in their standard states. It includes zero-point motion and the heat that the compound and its elements take up from 0 K, which a calculated formation energy leaves out.", "A measured cohesive energy includes spin–orbit coupling, which usually lowers it, and which matters only with heavier elements. Zero-point motion, which a calculated one leaves out, lowers it too, unless that has been taken out.", "The measured volume is a single paper's, mostly at room temperature, and other papers' can differ from it by 1 or 2%.", "The starting structure is a measured one from the Crystallography Open Database, with 2 atoms in the primitive cell.", "A method without structure_from relaxed the crystal itself. Its time sums all of its runs on this crystal, with any search of magnetic orders. A method with structure_from starts from that ground state, whose runs its time leaves out, and so does one with relaxed_again_from, which then relaxes the crystal by its own method. Runs on elements and free atoms, which many crystals share, are mostly left out too. Machines differ, so like runs' times can differ severalfold. K-points are counted before symmetry."], "measured": [{"quantity": "enthalpy of formation", "value": -3.197, "conditions": "at room temperature, taken here to be of the form with space group Fm-3m", "source": "quoted by Friedrich et al., arXiv:1811.08952, 2018"}, {"quantity": "cohesive energy", "value": 4.46, "conditions": "with the zero-point energy taken out", "source": "quoted by Goldzak et al., arXiv:2208.04865, 2022"}], "calculated": {"learned potentials": [{"method": "MACE-MPA-0 (a learned potential that was trained on PBE), at its own relaxed structure and not DFT's", "program": "UPET 0.3.1; MACE 0.3.16; ASE 3.30", "values": {"formation energy": -2.937}, "minus_measured": {"formation energy": 0.26}, "vCPU_hours": 0.55, "longest_run": "The learned potentials MACE-MPA-0, PET-MAD, PET-OMat and PET-OMATPES, relaxation in each (32 atoms): 2.7 min on 4 vCPUs (AMD EPYC)", "time_is_shared_with": ["PET-MAD", "PET-OMATPES", "PET-OMat"]}, {"method": "PET-MAD (a learned potential that was trained on r²SCAN), at its own relaxed structure and not DFT's", "program": "UPET 0.3.1; MACE 0.3.16; ASE 3.30", "values": {"formation energy": -3.181}, "minus_measured": {"formation energy": 0.016}, "vCPU_hours": 0.55, "longest_run": "The learned potentials MACE-MPA-0, PET-MAD, PET-OMat and PET-OMATPES, relaxation in each (32 atoms): 2.7 min on 4 vCPUs (AMD EPYC)", "time_is_shared_with": ["PET-OMATPES", "PET-OMat", "MACE-MPA-0"]}, {"method": "PET-OMat (a learned potential that was trained on PBE), at its own relaxed structure and not DFT's", "program": "UPET 0.3.1; MACE 0.3.16; ASE 3.30", "values": {"formation energy": -2.958}, "minus_measured": {"formation energy": 0.239}, "vCPU_hours": 0.55, "longest_run": "The learned potentials MACE-MPA-0, PET-MAD, PET-OMat and PET-OMATPES, relaxation in each (32 atoms): 2.7 min on 4 vCPUs (AMD EPYC)", "time_is_shared_with": ["PET-MAD", "PET-OMATPES", "MACE-MPA-0"]}, {"method": "PET-OMATPES (a learned potential that was trained on r²SCAN), at its own relaxed structure and not DFT's", "program": "UPET 0.3.1; MACE 0.3.16; ASE 3.30", "values": {"formation energy": -3.218}, "minus_measured": {"formation energy": -0.021}, "vCPU_hours": 0.55, "longest_run": "The learned potentials MACE-MPA-0, PET-MAD, PET-OMat and PET-OMATPES, relaxation in each (32 atoms): 2.7 min on 4 vCPUs (AMD EPYC)", "time_is_shared_with": ["PET-MAD", "PET-OMat", "MACE-MPA-0"]}], "the local density approximation": [{"method": "LDA", "program": "our DFT code", "notes": ["Its PAW files were made for PBE, and in tests two programs' LDA formation energies typically differed by 0.01 eV per atom, and by 0.02 in oxides."], "values": {"formation energy": -3.18}, "minus_measured": {"formation energy": 0.017}, "volume_above_measured_percent": -8.6, "vCPU_hours": 0.0067, "longest_run": "Our DFT code, LDA single point (2 atoms, 8×8×8 k-mesh, spin-polarised): 2 s on 4 vCPUs (Intel Xeon)"}], "GGAs": [{"method": "BLYP", "program": "our DFT code", "values": {"formation energy": -3.101}, "minus_measured": {"formation energy": 0.096}, "volume_above_measured_percent": 4.2, "vCPU_hours": 0.0089, "longest_run": "Our DFT code, BLYP relaxation (2 atoms, 8×8×8 k-mesh, 5 steps): 3 s on 4 vCPUs (Intel Xeon)"}, {"method": "PBE", "program": "VASP 6.6.1", "values": {"formation energy": -2.946}, "minus_measured": {"formation energy": 0.251}, "volume_above_measured_percent": 2.9}, {"method": "PBE", "program": "our DFT code", "values": {"formation energy": -2.944}, "minus_measured": {"formation energy": 0.253}, "volume_above_measured_percent": 3.0, "vCPU_hours": 0.014, "longest_run": "Our DFT code, PBE relaxation (2 atoms, 8×8×8 k-mesh, 5 steps): 4 s on 4 vCPUs (Intel Xeon)"}, {"method": "PBEsol", "program": "our DFT code", "values": {"formation energy": -2.956}, "minus_measured": {"formation energy": 0.241}, "volume_above_measured_percent": -1.5, "vCPU_hours": 0.0089, "longest_run": "Our DFT code, PBEsol single point (2 atoms, 8×8×8 k-mesh, spin-polarised): 3 s on 4 vCPUs (Intel Xeon)"}, {"method": "PBEsol", "program": "VASP 6.6.1", "values": {"formation energy": -2.959}, "minus_measured": {"formation energy": 0.238}, "volume_above_measured_percent": -1.5}, {"method": "revPBE", "program": "our DFT code", "values": {"formation energy": -2.833}, "minus_measured": {"formation energy": 0.364}, "volume_above_measured_percent": 8.9, "vCPU_hours": 0.0078, "longest_run": "Our DFT code, revPBE relaxation (2 atoms, 8×8×8 k-mesh, 5 steps): 3 s on 4 vCPUs (Intel Xeon)"}, {"method": "RPBE", "program": "our DFT code", "values": {"formation energy": -2.837}, "minus_measured": {"formation energy": 0.36}, "volume_above_measured_percent": 10.0, "vCPU_hours": 0.0078, "longest_run": "Our DFT code, RPBE relaxation (2 atoms, 8×8×8 k-mesh, 5 steps): 3 s on 4 vCPUs (Intel Xeon)"}], "GGAs with dispersion forces": [{"method": "BEEF-vdW", "program": "VASP 6.6.1", "values": {"formation energy": -3.071}, "minus_measured": {"formation energy": 0.126}, "volume_above_measured_percent": 4.5}, {"method": "optB86b-vdW", "program": "VASP 6.6.1", "values": {"formation energy": -3.085}, "minus_measured": {"formation energy": 0.112}, "volume_above_measured_percent": 0.1}, {"method": "optB88-vdW", "program": "VASP 6.6.1", "values": {"formation energy": -3.171}, "minus_measured": {"formation energy": 0.026}, "volume_above_measured_percent": -0.2}, {"method": "PBE+D3", "program": "our DFT code", "values": {"formation energy": -3.031}, "minus_measured": {"formation energy": 0.166}, "volume_above_measured_percent": -2.1, "vCPU_hours": 0.021, "longest_run": "Our DFT code, PBE+D3 relaxation (2 atoms, 8×8×8 k-mesh, 4 steps): 6 s on 4 vCPUs (Intel Xeon)"}, {"method": "rev-vdW-DF2", "program": "VASP 6.6.1", "values": {"formation energy": -3.077}, "minus_measured": {"formation energy": 0.12}, "volume_above_measured_percent": 0.4}, {"method": "revPBE+D3", "program": "our DFT code", "values": {"formation energy": -2.997}, "minus_measured": {"formation energy": 0.2}, "volume_above_measured_percent": -1.8, "vCPU_hours": 0.0089, "longest_run": "Our DFT code, revPBE+D3 single point (2 atoms, 8×8×8 k-mesh, spin-polarised): 2 s on 4 vCPUs (Intel Xeon)"}, {"method": "rVV10", "program": "VASP 6.6.1", "values": {"formation energy": -3.114}, "minus_measured": {"formation energy": 0.083}, "volume_above_measured_percent": 0.3}, {"method": "vdW-DF-cx", "program": "VASP 6.6.1", "values": {"formation energy": -3.011}, "minus_measured": {"formation energy": 0.186}, "volume_above_measured_percent": 1.6}, {"method": "vdW-DF2", "program": "VASP 6.6.1", "values": {"formation energy": -3.275}, "minus_measured": {"formation energy": -0.078}, "volume_above_measured_percent": 3.5}, {"method": "vdW-DF3-opt2", "program": "VASP 6.6.1", "values": {"formation energy": -3.104}, "minus_measured": {"formation energy": 0.093}, "volume_above_measured_percent": -1.0}, {"method": "BEEF-vdW, with its ensemble's spread", "program": "VASP 6.6.1", "relaxed_again_from": "r²SCAN", "uncertainty_of_the_calculation": {"formation energy": 0.24}, "values": {"formation energy": -3.071}, "minus_measured": {"formation energy": 0.126}}], "meta-GGAs": [{"method": "LAK", "program": "VASP 6.6.1", "values": {"formation energy": -3.246}, "minus_measured": {"formation energy": -0.049}, "volume_above_measured_percent": -2.4}, {"method": "MS2", "program": "VASP 6.6.1", "values": {"formation energy": -2.946}, "minus_measured": {"formation energy": 0.251}, "volume_above_measured_percent": -3.0}, {"method": "r²SCAN", "program": "our DFT code", "values": {"formation energy": -3.171, "cohesive energy": 4.4}, "minus_measured": {"formation energy": 0.026, "cohesive energy": -0.06}, "volume_above_measured_percent": -2.8, "vCPU_hours": 0.0067, "longest_run": "Our DFT code, r²SCAN relaxation (2 atoms, 8×8×8 k-mesh, 4 steps): 2 s on 4 vCPUs (Intel Xeon)"}, {"method": "r²SCAN", "program": "VASP 6.6.1", "values": {"formation energy": -3.184, "cohesive energy": 4.39}, "minus_measured": {"formation energy": 0.013, "cohesive energy": -0.07}, "volume_above_measured_percent": -2.8}, {"method": "r²SCAN", "program": "ABINIT 10.8.3", "notes": ["With this program's PAW files, the formation energies of some oxides, nitrides and fluorides lay 0.04 to 0.07 eV per atom from another program's in tests."], "values": {"formation energy": -3.168}, "minus_measured": {"formation energy": 0.029}, "volume_above_measured_percent": -2.0}, {"method": "r²SCAN+D3", "program": "our DFT code", "values": {"formation energy": -3.219}, "minus_measured": {"formation energy": -0.022}, "volume_above_measured_percent": -5.0, "vCPU_hours": 0.014, "longest_run": "Our DFT code, r²SCAN+D3 relaxation (2 atoms, 8×8×8 k-mesh, 5 steps): 4 s on 4 vCPUs (Intel Xeon)"}, {"method": "r²SCAN+D4", "program": "our DFT code", "values": {"formation energy": -3.194}, "minus_measured": {"formation energy": 0.003}, "volume_above_measured_percent": -3.5, "vCPU_hours": 0.012, "longest_run": "Our DFT code, r²SCAN+D4 relaxation (2 atoms, 8×8×8 k-mesh, 5 steps): 5 s on 4 vCPUs (Intel Xeon)"}, {"method": "r²SCAN+rVV10", "program": "our DFT code", "values": {"formation energy": -3.201, "cohesive energy": 4.46}, "minus_measured": {"formation energy": -0.004, "cohesive energy": 0.0}, "volume_above_measured_percent": -4.0, "vCPU_hours": 0.016, "longest_run": "Our DFT code, r²SCAN+rVV10 relaxation (2 atoms, 8×8×8 k-mesh, 5 steps): 5 s on 4 vCPUs (Intel Xeon)"}, {"method": "SCAN", "program": "VASP 6.6.1", "values": {"formation energy": -3.206}, "minus_measured": {"formation energy": -0.009}, "volume_above_measured_percent": -3.1}], "hybrid functionals": [{"method": "B3LYP", "program": "our DFT code", "values": {"formation energy": -3.232}, "minus_measured": {"formation energy": -0.035}, "volume_above_measured_percent": -0.4, "vCPU_hours": 0.047, "longest_run": "Our DFT code, B3LYP single point with band energies (2 atoms, 7×7×7 k-mesh, bands at 1 k-point): 5 s on 16 vCPUs (Intel Xeon)"}, {"method": "HSE06", "program": "our DFT code", "values": {"formation energy": -3.064}, "minus_measured": {"formation energy": 0.133}, "volume_above_measured_percent": -1.3, "vCPU_hours": 0.037, "longest_run": "Our DFT code, r²SCAN single point with band energies (2 atoms, 8×8×8 k-mesh, bands at 132 k-points): 4 s on 4 vCPUs (Intel Xeon)"}, {"method": "HSE06", "program": "VASP 6.6.1", "values": {"formation energy": -3.063}, "minus_measured": {"formation energy": 0.134}, "volume_above_measured_percent": -1.3}, {"method": "HSE06+D3", "program": "our DFT code", "values": {"formation energy": -3.162}, "minus_measured": {"formation energy": 0.035}, "volume_above_measured_percent": -6.7, "vCPU_hours": 0.15, "longest_run": "Our DFT code, HSE06 single point with band energies (2 atoms, 7×7×7 k-mesh, bands at 1 k-point): 27 s on 16 vCPUs (Intel Xeon)"}, {"method": "HSEsol", "program": "our DFT code", "values": {"formation energy": -3.09}, "minus_measured": {"formation energy": 0.107}, "volume_above_measured_percent": -4.7, "vCPU_hours": 0.062, "longest_run": "Our DFT code, HSEsol single point with band energies (2 atoms, 7×7×7 k-mesh, bands at 1 k-point): 9 s on 16 vCPUs (Intel Xeon)"}, {"method": "PBE0", "program": "our DFT code", "values": {"formation energy": -3.074}, "minus_measured": {"formation energy": 0.123}, "volume_above_measured_percent": -1.4, "vCPU_hours": 0.057, "longest_run": "Our DFT code, PBE0 single point with band energies (2 atoms, 7×7×7 k-mesh, bands at 1 k-point): 6 s on 16 vCPUs (Intel Xeon)"}, {"method": "r²SCAN0", "program": "our DFT code", "values": {"formation energy": -3.247}, "minus_measured": {"formation energy": -0.05}, "volume_above_measured_percent": -5.2, "vCPU_hours": 0.12, "longest_run": "Our DFT code, r²SCAN0 relaxation (2 atoms, 6×6×6 k-mesh, 4 steps): 16 s on 16 vCPUs (Intel Xeon)"}, {"method": "r²SCANh", "program": "our DFT code", "values": {"formation energy": -3.203}, "minus_measured": {"formation energy": -0.006}, "volume_above_measured_percent": -3.7, "vCPU_hours": 0.038, "longest_run": "Our DFT code, r²SCANh relaxation (2 atoms, 6×6×6 k-mesh, 4 steps): 4 s on 16 vCPUs (Intel Xeon)"}], "the RPA": [{"method": "RPA", "program": "VASP 6.6.1", "structure_from": "r²SCAN", "uncertainty_of_the_calculation": {"formation energy": 0.03, "cohesive energy": 0.05}, "notes": ["The RPA's orbitals, r²SCAN's and not PBEsol's, were chosen here partly because they matched measured energies and volumes slightly better, in tests that may have included this crystal."], "values": {"formation energy": -3.16, "cohesive energy": 4.24}, "minus_measured": {"formation energy": 0.04, "cohesive energy": -0.22}}], "quantum Monte Carlo and coupled clusters": [{"method": "AFQMC", "program": "Our DFT code; VASP 6.6.1", "structure_from": "r²SCAN", "uncertainty_of_the_calculation": {"cohesive energy": 0.06}, "notes": ["Our DFT code calculated the energy by auxiliary-field quantum Monte Carlo (AFQMC) for the structure that r²SCAN relaxed, in a supercell of 8 atoms at one k-point, with a basis made from PBEsol's orbitals. VASP carried it to the infinite crystal by the random-phase approximation (RPA) on Hartree–Fock orbitals."], "values": {"cohesive energy": 4.45}, "minus_measured": {"cohesive energy": -0.01}}, {"method": "diffusion Monte Carlo", "program": "QMCPACK 4.4.0; Quantum ESPRESSO 7.5", "structure_from": "r²SCAN", "uncertainty_of_the_calculation": {"cohesive energy": 0.07}, "values": {"cohesive energy": 4.44}, "minus_measured": {"cohesive energy": -0.02}}]}, "without_a_value": [{"methods": ["AM05 in VASP"], "why": "It ran, and gave no value of this that we count. Its report says: Elemental F couldn't be calculated in AM05, so there is no formation energy."}, {"methods": ["revTPSS in VASP"], "why": "Our set-up doesn't run it."}, {"methods": ["r²SCAN-L in VASP"], "why": "Our set-up doesn't run it."}, {"methods": ["OFR2 in VASP"], "why": "Our set-up doesn't run it."}]}